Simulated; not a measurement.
{"formula": "UO2", "space_group": "Fm-3m", "property": "effective moment of the f ion", "units": {"effective moment of the f ion": "μB"}, "notes": ["The starting structure is a measured one from the Crystallography Open Database, with 3 atoms in the primitive cell.", "Each ground state has the lowest of a few collinear magnetic orders, which needn't be the real crystal's.", "A method without structure_from relaxed the crystal itself. Its time sums all of its runs on this crystal, with any search of magnetic orders. A method with structure_from starts from that ground state, whose runs its time leaves out, and so does one with relaxed_again_from, which then relaxes the crystal by its own method. Runs on elements and free atoms, which many crystals share, are mostly left out too. Machines differ, so like runs' times can differ severalfold. K-points are counted before symmetry."], "measured": [{"quantity": "effective moment of the f ion", "value": 3.06, "conditions": "up to 350 K, from the magnetic susceptibility, on a single crystal", "source": "Adnan et al., arXiv:2412.05448, 2024"}], "calculated": {"other methods": [{"method": "the free ion's multiplets, at 300 K", "program": "Elk 10.2.4; Quantum ESPRESSO 7.5 for the free ion's tabulated level and orbital", "structure_from": "r²SCAN+U", "calculation": "the Hubbard-I limit", "magnetic_order_of_its_ground_state": "antiferromagnetic", "values": {"effective moment of the f ion": 3.7}, "minus_measured": {"effective moment of the f ion": 0.64}, "vCPU_hours": 0.084, "longest_run": "Elk, PBEsol all-electron ground state with f electrons in the core (3 atoms): 21 s on 4 vCPUs (AMD EPYC)"}]}, "notes_on_the_results": {"notes": ["A measured effective moment comes from a fit, which the crystal field, mixed valence and the conduction electrons all shift from the free ion's.", "The ground states with a U are in r²SCAN+U (U = 1 eV on uranium)."]}}